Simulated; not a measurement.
{"formula": "Sc2O3", "space_group": "Ia-3", "property": "cell", "units": {"volume": "Å³ per atom", "a": "Å"}, "notes": ["The measured volume is a single paper's, mostly at room temperature, and other papers' can differ from it by 1 or 2%.", "A calculated cell leaves out zero-point and thermal expansion, unless its method names them.", "The starting structure is a measured one from the Crystallography Open Database, with 40 atoms in the primitive cell.", "A method without structure_from relaxed the crystal itself. Its time sums all of its runs on this crystal, with any search of magnetic orders. A method with structure_from starts from that ground state, whose runs its time leaves out, and so does one with relaxed_again_from, which then relaxes the crystal by its own method. Runs on elements and free atoms, which many crystals share, are mostly left out too. Machines differ, so like runs' times can differ severalfold. K-points are counted before symmetry."], "measured": [{"quantity": "volume", "value": 11.89, "conditions": "at an unlisted temperature", "source": "Crystal Growth & Design, 2010; COD 4501808"}, {"quantity": "a", "value": 9.835, "conditions": "at an unlisted temperature", "source": "Crystal Growth & Design, 2010; COD 4501808"}], "calculated": {"the local density approximation": [{"method": "LDA", "program": "our DFT code", "values": {"volume": 11.39, "a": 9.695}, "minus_measured": {"volume": -0.5, "a": -0.14}, "volume_above_measured_percent": -4.2, "vCPU_hours": 0.16, "longest_run": "Our DFT code, LDA relaxation (40 atoms, 3×3×3 k-mesh, 5 steps): 25 s on 4 vCPUs (AMD EPYC)"}], "GGAs": [{"method": "AM05", "program": "VASP 6.6.1", "values": {"volume": 11.76, "a": 9.798}, "minus_measured": {"volume": -0.13, "a": -0.037}, "volume_above_measured_percent": -1.1}, {"method": "BLYP", "program": "our DFT code", "values": {"volume": 12.4, "a": 9.974}, "minus_measured": {"volume": 0.51, "a": 0.139}, "volume_above_measured_percent": 4.3, "vCPU_hours": 0.12, "longest_run": "Our DFT code, BLYP relaxation (40 atoms, 3×3×3 k-mesh, 5 steps): 28 s on 4 vCPUs (AMD EPYC)"}, {"method": "PBE", "program": "VASP 6.6.1", "values": {"volume": 12.1, "a": 9.893}, "minus_measured": {"volume": 0.21, "a": 0.058}, "volume_above_measured_percent": 1.8}, {"method": "PBE", "program": "our DFT code", "values": {"volume": 12.1, "a": 9.893}, "minus_measured": {"volume": 0.21, "a": 0.058}, "volume_above_measured_percent": 1.8, "vCPU_hours": 0.2, "longest_run": "Our DFT code, PBE relaxation (40 atoms, 3×3×3 k-mesh, 4 steps): 52 s on 4 vCPUs (Intel Xeon)"}, {"method": "PBEsol", "program": "our DFT code", "values": {"volume": 11.72, "a": 9.788}, "minus_measured": {"volume": -0.17, "a": -0.047}, "volume_above_measured_percent": -1.4, "vCPU_hours": 0.12, "longest_run": "Our DFT code, PBEsol relaxation (40 atoms, 3×3×3 k-mesh, 6 steps): 34 s on 4 vCPUs (AMD EPYC)"}, {"method": "PBEsol", "program": "VASP 6.6.1", "values": {"volume": 11.72, "a": 9.787}, "minus_measured": {"volume": -0.17, "a": -0.048}, "volume_above_measured_percent": -1.4}, {"method": "revPBE", "program": "our DFT code", "values": {"volume": 12.34, "a": 9.956}, "minus_measured": {"volume": 0.45, "a": 0.121}, "volume_above_measured_percent": 3.7, "vCPU_hours": 0.12, "longest_run": "Our DFT code, revPBE relaxation (40 atoms, 3×3×3 k-mesh, 6 steps): 34 s on 4 vCPUs (AMD EPYC)"}, {"method": "RPBE", "program": "our DFT code", "values": {"volume": 12.42, "a": 9.979}, "minus_measured": {"volume": 0.53, "a": 0.144}, "volume_above_measured_percent": 4.5, "vCPU_hours": 0.17, "longest_run": "Our DFT code, RPBE relaxation (40 atoms, 3×3×3 k-mesh, 6 steps): 36 s on 4 vCPUs (AMD EPYC)"}, {"method": "PBEsol, at 300 K with vibrations, on the crystal relaxed again in that", "program": "Our DFT code; the learned potential PET-OMAD; the learned potential PET-MAD; the learned potential PET-OMat", "relaxed_again_from": "r²SCAN", "calculation": "quasi-harmonic phonons", "notes": ["Learned potentials only chose its wavevectors and screened its stability."], "values": {"volume": 11.85}, "details": {"volume": "and 11.72 without them"}, "minus_measured": {"volume": -0.04}, "vCPU_hours": 4.2, "longest_run": "Our DFT code, PBEsol single point (80 atoms, 16 k-points): 58 s on 16 vCPUs (Intel Xeon)"}], "GGAs with dispersion forces": [{"method": "BEEF-vdW", "program": "VASP 6.6.1", "values": {"volume": 12.22, "a": 9.925}, "minus_measured": {"volume": 0.33, "a": 0.09}, "volume_above_measured_percent": 2.8}, {"method": "optB86b-vdW", "program": "VASP 6.6.1", "values": {"volume": 11.88, "a": 9.833}, "minus_measured": {"volume": -0.01, "a": -0.002}, "volume_above_measured_percent": -0.1}, {"method": "optB88-vdW", "program": "VASP 6.6.1", "values": {"volume": 11.97, "a": 9.858}, "minus_measured": {"volume": 0.08, "a": 0.023}, "volume_above_measured_percent": 0.7}, {"method": "PBE+D3", "program": "our DFT code", "values": {"volume": 11.87, "a": 9.828}, "minus_measured": {"volume": -0.02, "a": -0.007}, "volume_above_measured_percent": -0.2, "vCPU_hours": 0.19, "longest_run": "Our DFT code, PBE+D3 relaxation (40 atoms, 3×3×3 k-mesh, 4 steps): 47 s on 4 vCPUs (Intel Xeon)"}, {"method": "rev-vdW-DF2", "program": "VASP 6.6.1", "values": {"volume": 11.91, "a": 9.84}, "minus_measured": {"volume": 0.02, "a": 0.005}, "volume_above_measured_percent": 0.1}, {"method": "revPBE+D3", "program": "our DFT code", "values": {"volume": 11.86, "a": 9.825}, "minus_measured": {"volume": -0.03, "a": -0.01}, "volume_above_measured_percent": -0.3, "vCPU_hours": 0.12, "longest_run": "Our DFT code, revPBE+D3 relaxation (40 atoms, 3×3×3 k-mesh, 5 steps): 27 s on 4 vCPUs (AMD EPYC)"}, {"method": "rVV10", "program": "VASP 6.6.1", "values": {"volume": 12.19, "a": 9.916}, "minus_measured": {"volume": 0.3, "a": 0.081}, "volume_above_measured_percent": 2.5}, {"method": "vdW-DF-cx", "program": "VASP 6.6.1", "values": {"volume": 11.8, "a": 9.809}, "minus_measured": {"volume": -0.09, "a": -0.026}, "volume_above_measured_percent": -0.8}, {"method": "vdW-DF2", "program": "VASP 6.6.1", "values": {"volume": 12.57, "a": 10.018}, "minus_measured": {"volume": 0.68, "a": 0.183}, "volume_above_measured_percent": 5.7}, {"method": "vdW-DF3-opt2", "program": "VASP 6.6.1", "values": {"volume": 11.86, "a": 9.825}, "minus_measured": {"volume": -0.03, "a": -0.01}, "volume_above_measured_percent": -0.3}], "meta-GGAs": [{"method": "LAK", "program": "VASP 6.6.1", "values": {"volume": 12.14, "a": 9.903}, "minus_measured": {"volume": 0.25, "a": 0.068}, "volume_above_measured_percent": 2.1}, {"method": "MS2", "program": "VASP 6.6.1", "values": {"volume": 11.89, "a": 9.835}, "minus_measured": {"volume": 0.0, "a": 0.0}, "volume_above_measured_percent": 0.0}, {"method": "revTPSS", "program": "VASP 6.6.1", "values": {"volume": 11.98, "a": 9.86}, "minus_measured": {"volume": 0.09, "a": 0.025}, "volume_above_measured_percent": 0.8}, {"method": "r²SCAN", "program": "our DFT code", "values": {"volume": 11.89, "a": 9.836}, "minus_measured": {"volume": 0.0, "a": 0.001}, "volume_above_measured_percent": 0.0, "vCPU_hours": 0.19, "longest_run": "Our DFT code, r²SCAN single point (40 atoms, 3×3×3 k-mesh, spin-polarised): 25 s on 4 vCPUs (AMD EPYC)"}, {"method": "r²SCAN", "program": "VASP 6.6.1", "values": {"volume": 11.88, "a": 9.832}, "minus_measured": {"volume": -0.01, "a": -0.003}, "volume_above_measured_percent": -0.1}, {"method": "r²SCAN", "program": "ABINIT 10.8.3", "values": {"volume": 11.94, "a": 9.848}, "minus_measured": {"volume": 0.05, "a": 0.013}, "volume_above_measured_percent": 0.4}, {"method": "r²SCAN+D3", "program": "our DFT code", "values": {"volume": 11.79, "a": 9.807}, "minus_measured": {"volume": -0.1, "a": -0.028}, "volume_above_measured_percent": -0.9, "vCPU_hours": 0.27, "longest_run": "Our DFT code, r²SCAN+D3 single point (40 atoms, 3×3×3 k-mesh, spin-polarised): 26 s on 4 vCPUs (AMD EPYC)"}, {"method": "r²SCAN+D4", "program": "our DFT code", "values": {"volume": 11.8, "a": 9.81}, "minus_measured": {"volume": -0.09, "a": -0.025}, "volume_above_measured_percent": -0.8, "vCPU_hours": 0.19, "longest_run": "Our DFT code, r²SCAN+D4 single point (40 atoms, 3×3×3 k-mesh, spin-polarised): 27 s on 4 vCPUs (AMD EPYC)"}, {"method": "r²SCAN+rVV10", "program": "our DFT code", "values": {"volume": 11.82, "a": 9.814}, "minus_measured": {"volume": -0.07, "a": -0.021}, "volume_above_measured_percent": -0.6, "vCPU_hours": 0.27, "longest_run": "Our DFT code, r²SCAN+rVV10 relaxation (40 atoms, 3×3×3 k-mesh, 4 steps): 19 s on 16 vCPUs (AMD EPYC)"}, {"method": "SCAN", "program": "VASP 6.6.1", "values": {"volume": 11.82, "a": 9.817}, "minus_measured": {"volume": -0.07, "a": -0.018}, "volume_above_measured_percent": -0.6}, {"method": "r²SCAN, at 300 K with vibrations", "program": "Our DFT code; the learned potential PET-OMAD; the learned potential PET-MAD; the learned potential PET-OMat", "structure_from": "r²SCAN", "calculation": "quasi-harmonic phonons", "notes": ["Learned potentials only chose its wavevectors and screened its stability."], "values": {"volume": 12.02}, "details": {"volume": "and 11.89 without them"}, "minus_measured": {"volume": 0.13}, "vCPU_hours": 4.6, "longest_run": "Our DFT code, r²SCAN single point (80 atoms, 16 k-points): 67 s on 16 vCPUs (Intel Xeon)"}], "hybrid functionals": [{"method": "B3LYP", "program": "our DFT code", "values": {"volume": 12.11, "a": 9.895}, "minus_measured": {"volume": 0.22, "a": 0.06}, "volume_above_measured_percent": 1.8, "vCPU_hours": 1.5, "longest_run": "Our DFT code, B3LYP single point with band energies (40 atoms, 3×3×3 k-mesh, bands at 1 k-point): 2.6 min on 16 vCPUs (Intel Xeon)"}, {"method": "HSE06", "program": "our DFT code", "values": {"volume": 11.85, "a": 9.823}, "minus_measured": {"volume": -0.04, "a": -0.012}, "volume_above_measured_percent": -0.3, "vCPU_hours": 1.3, "longest_run": "Our DFT code, HSE06 single point with band energies (40 atoms, 3×3×3 k-mesh, bands at 1 k-point): 2.4 min on 16 vCPUs (Intel Xeon)"}, {"method": "HSE06", "program": "VASP 6.6.1", "values": {"volume": 11.84, "a": 9.82}, "minus_measured": {"volume": -0.05, "a": -0.015}, "volume_above_measured_percent": -0.5}, {"method": "HSE06+D3", "program": "our DFT code", "values": {"volume": 11.58, "a": 9.749}, "minus_measured": {"volume": -0.31, "a": -0.086}, "volume_above_measured_percent": -2.6, "vCPU_hours": 1.2, "longest_run": "Our DFT code, HSE06+D3 relaxation (40 atoms, 2×2×2 k-mesh, 4 steps): 2.1 min on 16 vCPUs (AMD EPYC)"}, {"method": "HSEsol", "program": "our DFT code", "values": {"volume": 11.59, "a": 9.752}, "minus_measured": {"volume": -0.3, "a": -0.083}, "volume_above_measured_percent": -2.5, "vCPU_hours": 1.2, "longest_run": "Our DFT code, HSEsol relaxation (40 atoms, 2×2×2 k-mesh, 4 steps): 2.4 min on 16 vCPUs (AMD EPYC)"}, {"method": "PBE0", "program": "our DFT code", "values": {"volume": 11.85, "a": 9.823}, "minus_measured": {"volume": -0.04, "a": -0.012}, "volume_above_measured_percent": -0.4, "vCPU_hours": 1.1, "longest_run": "Our DFT code, PBE0 relaxation (40 atoms, 2×2×2 k-mesh, 4 steps): 1.9 min on 16 vCPUs (AMD EPYC)"}, {"method": "r²SCAN0", "program": "our DFT code", "values": {"volume": 11.76, "a": 9.797}, "minus_measured": {"volume": -0.13, "a": -0.038}, "volume_above_measured_percent": -1.1, "vCPU_hours": 1.4, "longest_run": "Our DFT code, r²SCAN0 single point with band energies (40 atoms, 3×3×3 k-mesh, bands at 1 k-point): 2.3 min on 16 vCPUs (Intel Xeon)"}, {"method": "r²SCANh", "program": "our DFT code", "values": {"volume": 11.83, "a": 9.819}, "minus_measured": {"volume": -0.06, "a": -0.016}, "volume_above_measured_percent": -0.5, "vCPU_hours": 1.0, "longest_run": "Our DFT code, r²SCANh relaxation (40 atoms, 2×2×2 k-mesh, 4 steps): 1.9 min on 16 vCPUs (AMD EPYC)"}]}, "without_a_value": [{"methods": ["r²SCAN-L in VASP"], "why": "Our set-up doesn't run it."}, {"methods": ["OFR2 in VASP"], "why": "Our set-up doesn't run it."}, {"methods": ["AFQMC on the volume, on r²SCAN in our DFT code"], "why": "Our set-up doesn't run it: Its cell has over 168 electrons to be walked, which is too many for the memory that a run is given here."}]}